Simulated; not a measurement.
{"formula": "Ga4SnS7", "space_group": "Pc", "property": "cell", "units": {"volume": "Å³ per atom", "a": "Å", "b": "Å", "c": "Å", "β": "degrees"}, "notes": ["The measured volume is a single paper's, mostly at room temperature, and other papers' can differ from it by 1 or 2%.", "A calculated cell leaves out zero-point and thermal expansion, unless its method names them.", "The starting structure is a measured one from the Crystallography Open Database, with 24 atoms in the primitive cell.", "The measured cell has been carried to the calculated one's setting, which needn't be its paper's.", "A method without structure_from relaxed the crystal itself. Its time sums all of its runs on this crystal, with any search of magnetic orders. A method with structure_from starts from that ground state, whose runs its time leaves out, and so does one with relaxed_again_from, which then relaxes the crystal by its own method. Runs on elements and free atoms, which many crystals share, are mostly left out too. Machines differ, so like runs' times can differ severalfold. K-points are counted before symmetry."], "measured": [{"quantity": "volume", "value": 22.91, "conditions": "at an unlisted temperature", "source": "Luo et al., Chemistry of Materials, 2014; COD 4001920"}, {"quantity": "a", "value": 7.269, "conditions": "at an unlisted temperature", "source": "Luo et al., Chemistry of Materials, 2014; COD 4001920"}, {"quantity": "b", "value": 6.361, "conditions": "at an unlisted temperature", "source": "Luo et al., Chemistry of Materials, 2014; COD 4001920"}, {"quantity": "c", "value": 12.408, "conditions": "at an unlisted temperature", "source": "Luo et al., Chemistry of Materials, 2014; COD 4001920"}, {"quantity": "β", "value": 106.56, "conditions": "at an unlisted temperature", "source": "Luo et al., Chemistry of Materials, 2014; COD 4001920"}], "calculated": {"the local density approximation": [{"method": "LDA", "program": "our DFT code", "values": {"volume": 21.81, "a": 7.15, "b": 6.252, "c": 12.243, "β": 107.01}, "minus_measured": {"volume": -1.1, "a": -0.119, "b": -0.109, "c": -0.165, "β": 0.45}, "volume_above_measured_percent": -4.8, "vCPU_hours": 0.23, "longest_run": "Our DFT code, LDA single point (24 atoms, 72 k-points): 28 s on 4 vCPUs (AMD EPYC)"}], "GGAs": [{"method": "AM05", "program": "VASP 6.6.1", "values": {"volume": 23.44, "a": 7.287, "b": 6.423, "c": 12.518, "β": 106.22}, "minus_measured": {"volume": 0.53, "a": 0.018, "b": 0.062, "c": 0.11, "β": -0.34}, "volume_above_measured_percent": 2.3}, {"method": "BLYP", "program": "our DFT code", "values": {"volume": 26.31, "a": 7.575, "b": 6.662, "c": 12.995, "β": 105.66}, "minus_measured": {"volume": 3.4, "a": 0.306, "b": 0.301, "c": 0.587, "β": -0.9}, "volume_above_measured_percent": 14.8, "vCPU_hours": 0.49, "longest_run": "Our DFT code, BLYP single point with band energies (24 atoms, 18 k-points, bands at 56 k-points): 45 s on 16 vCPUs (Intel Xeon)"}, {"method": "PBE", "program": "VASP 6.6.1", "values": {"volume": 24.4, "a": 7.388, "b": 6.506, "c": 12.68, "β": 106.08}, "minus_measured": {"volume": 1.49, "a": 0.119, "b": 0.145, "c": 0.272, "β": -0.48}, "volume_above_measured_percent": 6.5}, {"method": "PBE", "program": "our DFT code", "values": {"volume": 24.4, "a": 7.385, "b": 6.507, "c": 12.68, "β": 106.06}, "minus_measured": {"volume": 1.49, "a": 0.116, "b": 0.146, "c": 0.272, "β": -0.5}, "volume_above_measured_percent": 6.5, "vCPU_hours": 0.25, "longest_run": "Our DFT code, PBE single point (24 atoms, 24 k-points, spin-polarised): 25 s on 4 vCPUs (AMD EPYC)"}, {"method": "PBEsol", "program": "our DFT code", "values": {"volume": 22.76, "a": 7.232, "b": 6.354, "c": 12.407, "β": 106.64}, "minus_measured": {"volume": -0.15, "a": -0.037, "b": -0.007, "c": -0.001, "β": 0.08}, "volume_above_measured_percent": -0.7, "vCPU_hours": 0.3, "longest_run": "Our DFT code, PBEsol single point (24 atoms, 24 k-points, spin-polarised): 29 s on 4 vCPUs (AMD EPYC)"}, {"method": "PBEsol", "program": "VASP 6.6.1", "values": {"volume": 22.8, "a": 7.239, "b": 6.356, "c": 12.414, "β": 106.67}, "minus_measured": {"volume": -0.11, "a": -0.03, "b": -0.005, "c": 0.006, "β": 0.11}, "volume_above_measured_percent": -0.5}, {"method": "revPBE", "program": "our DFT code", "values": {"volume": 25.57, "a": 7.483, "b": 6.61, "c": 12.87, "β": 105.39}, "minus_measured": {"volume": 2.66, "a": 0.214, "b": 0.249, "c": 0.462, "β": -1.17}, "volume_above_measured_percent": 11.6, "vCPU_hours": 0.43, "longest_run": "Our DFT code, revPBE single point with band energies (24 atoms, 18 k-points, bands at 70 k-points): 41 s on 16 vCPUs (AMD EPYC)"}, {"method": "RPBE", "program": "our DFT code", "values": {"volume": 25.98, "a": 7.518, "b": 6.64, "c": 12.938, "β": 105.09}, "minus_measured": {"volume": 3.07, "a": 0.249, "b": 0.279, "c": 0.53, "β": -1.47}, "volume_above_measured_percent": 13.4, "vCPU_hours": 0.36, "longest_run": "Our DFT code, RPBE single point (24 atoms, 24 k-points, spin-polarised): 29 s on 4 vCPUs (AMD EPYC)"}], "GGAs with dispersion forces": [{"method": "BEEF-vdW", "program": "VASP 6.6.1", "values": {"volume": 24.71, "a": 7.422, "b": 6.522, "c": 12.736, "β": 105.9}, "minus_measured": {"volume": 1.8, "a": 0.153, "b": 0.161, "c": 0.328, "β": -0.66}, "volume_above_measured_percent": 7.8}, {"method": "optB86b-vdW", "program": "VASP 6.6.1", "values": {"volume": 23.12, "a": 7.286, "b": 6.38, "c": 12.465, "β": 106.74}, "minus_measured": {"volume": 0.21, "a": 0.017, "b": 0.019, "c": 0.057, "β": 0.18}, "volume_above_measured_percent": 0.9}, {"method": "optB88-vdW", "program": "VASP 6.6.1", "values": {"volume": 23.57, "a": 7.333, "b": 6.417, "c": 12.546, "β": 106.67}, "minus_measured": {"volume": 0.66, "a": 0.064, "b": 0.056, "c": 0.138, "β": 0.11}, "volume_above_measured_percent": 2.8}, {"method": "PBE+D3", "program": "our DFT code", "caution": "Some of these results are doubtful; see the notes after them.", "values": {"volume": 22.99, "a": 7.28, "b": 6.35, "c": 12.426, "β": 106.18}, "minus_measured": {"volume": 0.08, "a": 0.011, "b": -0.011, "c": 0.018, "β": -0.38}, "volume_above_measured_percent": 0.3, "vCPU_hours": 0.44, "longest_run": "Our DFT code, PBE+D3 single point with band energies (24 atoms, 24 k-points, bands at 70 k-points): 35 s on 16 vCPUs (AMD EPYC)", "notes_on_the_results": {"notes": ["D3's coefficients change steeply with this crystal's size, which may have given it a false cell, energy, modulus or magnetic order."]}}, {"method": "rev-vdW-DF2", "program": "VASP 6.6.1", "values": {"volume": 23.24, "a": 7.301, "b": 6.389, "c": 12.488, "β": 106.73}, "minus_measured": {"volume": 0.33, "a": 0.032, "b": 0.028, "c": 0.08, "β": 0.17}, "volume_above_measured_percent": 1.4}, {"method": "revPBE+D3", "program": "our DFT code", "caution": "Some of these results are doubtful; see the notes after them.", "values": {"volume": 22.49, "a": 7.251, "b": 6.287, "c": 12.327, "β": 106.13}, "minus_measured": {"volume": -0.42, "a": -0.018, "b": -0.074, "c": -0.081, "β": -0.43}, "volume_above_measured_percent": -1.8, "vCPU_hours": 0.27, "longest_run": "Our DFT code, revPBE+D3 single point (24 atoms, 24 k-points, spin-polarised): 31 s on 4 vCPUs (AMD EPYC)", "notes_on_the_results": {"notes": ["D3's coefficients change steeply with this crystal's size, which may have given it a false cell, energy, modulus or magnetic order."]}}, {"method": "rVV10", "program": "VASP 6.6.1", "values": {"volume": 23.8, "a": 7.369, "b": 6.43, "c": 12.59, "β": 106.78}, "minus_measured": {"volume": 0.89, "a": 0.1, "b": 0.069, "c": 0.182, "β": 0.22}, "volume_above_measured_percent": 3.8}, {"method": "vdW-DF-cx", "program": "VASP 6.6.1", "values": {"volume": 22.76, "a": 7.246, "b": 6.349, "c": 12.402, "β": 106.8}, "minus_measured": {"volume": -0.15, "a": -0.023, "b": -0.012, "c": -0.006, "β": 0.24}, "volume_above_measured_percent": -0.7}, {"method": "vdW-DF2", "program": "VASP 6.6.1", "values": {"volume": 25.75, "a": 7.558, "b": 6.6, "c": 12.91, "β": 106.31}, "minus_measured": {"volume": 2.84, "a": 0.289, "b": 0.239, "c": 0.502, "β": -0.25}, "volume_above_measured_percent": 12.4}, {"method": "vdW-DF3-opt2", "program": "VASP 6.6.1", "values": {"volume": 23.04, "a": 7.283, "b": 6.369, "c": 12.452, "β": 106.81}, "minus_measured": {"volume": 0.13, "a": 0.014, "b": 0.008, "c": 0.044, "β": 0.25}, "volume_above_measured_percent": 0.5}], "meta-GGAs": [{"method": "LAK", "program": "VASP 6.6.1", "values": {"volume": 24.3, "a": 7.417, "b": 6.479, "c": 12.642, "β": 106.25}, "minus_measured": {"volume": 1.39, "a": 0.148, "b": 0.118, "c": 0.234, "β": -0.31}, "volume_above_measured_percent": 6.0}, {"method": "MS2", "program": "VASP 6.6.1", "values": {"volume": 23.49, "a": 7.304, "b": 6.423, "c": 12.51, "β": 106.08}, "minus_measured": {"volume": 0.58, "a": 0.035, "b": 0.062, "c": 0.102, "β": -0.48}, "volume_above_measured_percent": 2.5}, {"method": "OFR2", "program": "VASP 6.6.1", "values": {"volume": 22.98, "a": 7.256, "b": 6.373, "c": 12.44, "β": 106.5}, "minus_measured": {"volume": 0.07, "a": -0.013, "b": 0.012, "c": 0.032, "β": -0.06}, "volume_above_measured_percent": 0.3}, {"method": "r²SCAN", "program": "our DFT code", "values": {"volume": 23.48, "a": 7.31, "b": 6.42, "c": 12.515, "β": 106.36}, "minus_measured": {"volume": 0.57, "a": 0.041, "b": 0.059, "c": 0.107, "β": -0.2}, "volume_above_measured_percent": 2.5, "vCPU_hours": 0.41, "longest_run": "Our DFT code, r²SCAN single point (24 atoms, 72 k-points): 24 s on 16 vCPUs (AMD EPYC)"}, {"method": "r²SCAN", "program": "VASP 6.6.1", "values": {"volume": 23.5, "a": 7.314, "b": 6.42, "c": 12.517, "β": 106.35}, "minus_measured": {"volume": 0.59, "a": 0.045, "b": 0.059, "c": 0.109, "β": -0.21}, "volume_above_measured_percent": 2.5}, {"method": "r²SCAN", "program": "ABINIT 10.8.3", "values": {"volume": 23.48, "a": 7.312, "b": 6.415, "c": 12.522, "β": 106.36}, "minus_measured": {"volume": 0.57, "a": 0.043, "b": 0.054, "c": 0.114, "β": -0.2}, "volume_above_measured_percent": 2.5}, {"method": "r²SCAN+D3", "program": "our DFT code", "values": {"volume": 22.9, "a": 7.264, "b": 6.358, "c": 12.417, "β": 106.55}, "minus_measured": {"volume": -0.01, "a": -0.005, "b": -0.003, "c": 0.009, "β": -0.01}, "volume_above_measured_percent": 0.0, "vCPU_hours": 0.49, "longest_run": "Our DFT code, r²SCAN+D3 single point with band energies (24 atoms, 24 k-points, bands at 70 k-points): 28 s on 16 vCPUs (AMD EPYC)"}, {"method": "r²SCAN+D4", "program": "our DFT code", "values": {"volume": 22.96, "a": 7.268, "b": 6.364, "c": 12.427, "β": 106.56}, "minus_measured": {"volume": 0.05, "a": -0.001, "b": 0.003, "c": 0.019, "β": 0.0}, "volume_above_measured_percent": 0.2, "vCPU_hours": 0.41, "longest_run": "Our DFT code, r²SCAN+D4 single point with band energies (24 atoms, 24 k-points, bands at 70 k-points): 38 s on 16 vCPUs (AMD EPYC)"}, {"method": "r²SCAN+rVV10", "program": "our DFT code", "values": {"volume": 22.88, "a": 7.262, "b": 6.357, "c": 12.417, "β": 106.63}, "minus_measured": {"volume": -0.03, "a": -0.007, "b": -0.004, "c": 0.009, "β": 0.07}, "volume_above_measured_percent": -0.1, "vCPU_hours": 0.48, "longest_run": "Our DFT code, r²SCAN+rVV10 single point with band energies (24 atoms, 24 k-points, bands at 70 k-points): 35 s on 16 vCPUs (Intel Xeon)"}, {"method": "SCAN", "program": "VASP 6.6.1", "values": {"volume": 23.29, "a": 7.294, "b": 6.402, "c": 12.483, "β": 106.45}, "minus_measured": {"volume": 0.38, "a": 0.025, "b": 0.041, "c": 0.075, "β": -0.11}, "volume_above_measured_percent": 1.7}], "hybrid functionals": [{"method": "B3LYP", "program": "our DFT code", "values": {"volume": 25.27, "a": 7.482, "b": 6.572, "c": 12.817, "β": 105.76}, "minus_measured": {"volume": 2.36, "a": 0.213, "b": 0.211, "c": 0.409, "β": -0.8}, "volume_above_measured_percent": 10.3, "vCPU_hours": 1.4, "longest_run": "Our DFT code, B3LYP relaxation (24 atoms, 12 k-points, 9 steps): 2.2 min on 16 vCPUs (AMD EPYC)"}, {"method": "HSE06", "program": "our DFT code", "values": {"volume": 23.83, "a": 7.335, "b": 6.455, "c": 12.573, "β": 106.11}, "minus_measured": {"volume": 0.92, "a": 0.066, "b": 0.094, "c": 0.165, "β": -0.45}, "volume_above_measured_percent": 4.0, "vCPU_hours": 1.0, "longest_run": "Our DFT code, HSE06 relaxation (24 atoms, 12 k-points, 5 steps): 54 s on 16 vCPUs (AMD EPYC)"}, {"method": "HSE06", "program": "VASP 6.6.1", "values": {"volume": 23.82, "a": 7.335, "b": 6.455, "c": 12.571, "β": 106.11}, "minus_measured": {"volume": 0.91, "a": 0.066, "b": 0.094, "c": 0.163, "β": -0.45}, "volume_above_measured_percent": 4.0}, {"method": "HSE06+D3", "program": "our DFT code", "values": {"volume": 22.27, "a": 7.211, "b": 6.292, "c": 12.305, "β": 106.74}, "minus_measured": {"volume": -0.64, "a": -0.058, "b": -0.069, "c": -0.103, "β": 0.18}, "volume_above_measured_percent": -2.8, "vCPU_hours": 1.6, "longest_run": "Our DFT code, HSE06+D3 relaxation (24 atoms, 12 k-points, 7 steps): 3.7 min on 16 vCPUs (Intel Xeon)"}, {"method": "HSEsol", "program": "our DFT code", "values": {"volume": 22.76, "a": 7.236, "b": 6.354, "c": 12.391, "β": 106.47}, "minus_measured": {"volume": -0.15, "a": -0.033, "b": -0.007, "c": -0.017, "β": -0.09}, "volume_above_measured_percent": -0.7, "vCPU_hours": 7.8, "longest_run": "Our DFT code, HSEsol relaxation (24 atoms, 12 k-points, 6 steps): 24 min on 16 vCPUs (Intel Xeon)"}, {"method": "PBE0", "program": "our DFT code", "values": {"volume": 23.75, "a": 7.329, "b": 6.445, "c": 12.558, "β": 106.08}, "minus_measured": {"volume": 0.84, "a": 0.06, "b": 0.084, "c": 0.15, "β": -0.48}, "volume_above_measured_percent": 3.6, "vCPU_hours": 2.0, "longest_run": "Our DFT code, PBE0 relaxation (24 atoms, 12 k-points, 7 steps): 4.1 min on 16 vCPUs (Intel Xeon)"}, {"method": "r²SCAN0", "program": "our DFT code", "values": {"volume": 23.27, "a": 7.293, "b": 6.4, "c": 12.472, "β": 106.34}, "minus_measured": {"volume": 0.36, "a": 0.024, "b": 0.039, "c": 0.064, "β": -0.22}, "volume_above_measured_percent": 1.6, "vCPU_hours": 1.5, "longest_run": "Our DFT code, r²SCAN0 relaxation (24 atoms, 12 k-points, 6 steps): 76 s on 16 vCPUs (AMD EPYC)"}, {"method": "r²SCANh", "program": "our DFT code", "values": {"volume": 23.4, "a": 7.304, "b": 6.411, "c": 12.497, "β": 106.35}, "minus_measured": {"volume": 0.49, "a": 0.035, "b": 0.05, "c": 0.089, "β": -0.21}, "volume_above_measured_percent": 2.1, "vCPU_hours": 1.2, "longest_run": "Our DFT code, r²SCANh relaxation (24 atoms, 12 k-points, 6 steps): 60 s on 16 vCPUs (AMD EPYC)"}]}, "without_a_value": [{"methods": ["revTPSS in VASP"], "why": "Our set-up doesn't run it."}, {"methods": ["r²SCAN-L in VASP"], "why": "Our set-up doesn't run it."}]}